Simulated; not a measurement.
{"formula": "In4Se3", "space_group": "Pnnm", "property": "thermal conductivity of the lattice", "units": {"thermal conductivity of the lattice": "W/(m K)"}, "notes": ["Defects scatter too, so a real sample's value tends to lie below a perfect crystal's.", "The starting structure is a calculated one from the Materials Project, with 28 atoms in the primitive cell.", "A method without structure_from relaxed the crystal itself. Its time sums all of its runs on this crystal, with any search of magnetic orders. A method with structure_from starts from that ground state, whose runs its time leaves out, and so does one with relaxed_again_from, which then relaxes the crystal by its own method. Runs on elements and free atoms, which many crystals share, are mostly left out too. Machines differ, so like runs' times can differ severalfold. K-points are counted before symmetry."], "measured": [{"quantity": "thermal conductivity of the lattice", "value": 0.84, "conditions": "at 323 K, from thermal diffusivity and heat capacity, on a polycrystal", "source": "assessed by Luu et al., ACS Applied Energy Materials, 2020"}], "calculated": {"other methods": [{"method": "Slack's formula on r²SCAN's elastic constants, at 300 K", "program": "dft", "structure_from": "r²SCAN", "calculation": "Christoffel's equation for sound", "qualified_as": {"thermal conductivity of the lattice": "a mean over directions"}, "notes": ["This is Slack's formula, with a Grüneisen parameter that is only guessed from Poisson's ratio. No scattering of phonons was calculated, and it is often over twofold off."], "values": {"thermal conductivity of the lattice": 0.872}, "minus_measured": {"thermal conductivity of the lattice": 0.032}, "vCPU_hours": 1.9, "H100_GPU_hours": 0.0055, "longest_run": "r²SCAN relaxation in a fixed cell for the elastic constants (28 atoms, 84 k-points, 7 steps): 2.4 min on 16 vCPUs (AMD EPYC)"}]}}